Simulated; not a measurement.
{"formula": "CuH", "space_group": "P6_3mc", "property": "cell", "units": {"volume": "Å³ per atom", "a": "Å", "c": "Å"}, "notes": ["The measured volume is a single paper's, mostly at room temperature, and other papers' can differ from it by 1 or 2%.", "A calculated cell leaves out zero-point and thermal expansion, unless its method names them.", "The starting structure is a measured one from the Crystallography Open Database, with 4 atoms in the primitive cell.", "A method without structure_from relaxed the crystal itself. Its time sums all of its runs on this crystal, with any search of magnetic orders. A method with structure_from starts from that ground state, whose runs its time leaves out, and so does one with relaxed_again_from, which then relaxes the crystal by its own method. Runs on elements and free atoms, which many crystals share, are mostly left out too. Machines differ, so like runs' times can differ severalfold. K-points are counted before symmetry."], "measured": [{"quantity": "volume", "value": 8.36, "conditions": "at an unlisted temperature", "source": "Wyckoff, Crystal Structures, volume 1, 1963; COD 9008866"}, {"quantity": "a", "value": 2.893, "conditions": "at an unlisted temperature", "source": "Wyckoff, Crystal Structures, volume 1, 1963; COD 9008866"}, {"quantity": "c", "value": 4.614, "conditions": "at an unlisted temperature", "source": "Wyckoff, Crystal Structures, volume 1, 1963; COD 9008866"}], "calculated": {"the local density approximation": [{"method": "LDA", "program": "our DFT code", "values": {"volume": 7.44, "a": 2.785, "c": 4.431}, "minus_measured": {"volume": -0.92, "a": -0.108, "c": -0.183}, "volume_above_measured_percent": -11.0, "vCPU_hours": 0.027, "longest_run": "Our DFT code, LDA relaxation (4 atoms, 847 k-points, 8 steps): 4 s on 4 vCPUs (AMD EPYC)"}], "GGAs": [{"method": "AM05", "program": "VASP 6.6.1", "values": {"volume": 7.71, "a": 2.82, "c": 4.476}, "minus_measured": {"volume": -0.65, "a": -0.073, "c": -0.138}, "volume_above_measured_percent": -7.8}, {"method": "BLYP", "program": "our DFT code", "values": {"volume": 8.64, "a": 2.911, "c": 4.709}, "minus_measured": {"volume": 0.28, "a": 0.018, "c": 0.095}, "volume_above_measured_percent": 3.3, "vCPU_hours": 0.029, "longest_run": "Our DFT code, BLYP relaxation (4 atoms, 726 k-points, 7 steps): 4 s on 4 vCPUs (AMD EPYC)"}, {"method": "PBE", "program": "our DFT code", "values": {"volume": 8.11, "a": 2.861, "c": 4.575}, "minus_measured": {"volume": -0.25, "a": -0.032, "c": -0.039}, "volume_above_measured_percent": -3.0, "vCPU_hours": 0.03, "longest_run": "Our DFT code, PBE relaxation (4 atoms, 726 k-points, 7 steps): 4 s on 4 vCPUs (AMD EPYC)"}, {"method": "PBEsol", "program": "our DFT code", "values": {"volume": 7.7, "a": 2.816, "c": 4.484}, "minus_measured": {"volume": -0.66, "a": -0.077, "c": -0.13}, "volume_above_measured_percent": -7.9, "vCPU_hours": 0.023, "longest_run": "Our DFT code, PBEsol relaxation (4 atoms, 726 k-points, 7 steps): 3 s on 4 vCPUs (AMD EPYC)"}, {"method": "revPBE", "program": "our DFT code", "values": {"volume": 8.31, "a": 2.885, "c": 4.613}, "minus_measured": {"volume": -0.05, "a": -0.008, "c": -0.001}, "volume_above_measured_percent": -0.6, "vCPU_hours": 0.029, "longest_run": "Our DFT code, revPBE single point with band energies (4 atoms, 847 k-points, bands at 301 k-points): 4 s on 4 vCPUs (AMD EPYC)"}, {"method": "RPBE", "program": "our DFT code", "values": {"volume": 8.39, "a": 2.893, "c": 4.631}, "minus_measured": {"volume": 0.03, "a": 0.0, "c": 0.017}, "volume_above_measured_percent": 0.4, "vCPU_hours": 0.028, "longest_run": "Our DFT code, RPBE single point with band energies (4 atoms, 847 k-points, bands at 260 k-points): 4 s on 4 vCPUs (AMD EPYC)"}, {"method": "PBEsol, at 300 K with vibrations, on the crystal relaxed again in that", "program": "Our DFT code; the learned potential PET-OMAD; the learned potential PET-MAD; the learned potential PET-OMat", "relaxed_again_from": "r²SCAN", "calculation": "quasi-harmonic phonons", "notes": ["Learned potentials only chose its wavevectors and screened its stability."], "values": {"volume": 7.98}, "details": {"volume": "and 7.70 without them"}, "minus_measured": {"volume": -0.38}, "vCPU_hours": 4.4, "longest_run": "Our DFT code, PBEsol single point (16 atoms, 420 k-points): 32 s on 16 vCPUs (Intel Xeon)", "notes_on_the_results": {"notes": ["In DFT the crystal is stable at the wavevectors that were calculated, near the volume that zero-point motion gives it. It is stable throughout the zone in the learned potential PET-MAD, on a structure that the potential relaxed and DFT didn't. But in the learned potentials PET-OMAD and PET-OMat, which relax the structure in place of DFT, the crystal gives way to a deformation that keeps its symmetry in PET-OMAD, and has an imaginary mode of 12i cm⁻¹ at rest or under a slight strain in PET-OMat."]}}], "GGAs with dispersion forces": [{"method": "BEEF-vdW", "program": "VASP 6.6.1", "values": {"volume": 8.38, "a": 2.887, "c": 4.644}, "minus_measured": {"volume": 0.02, "a": -0.006, "c": 0.03}, "volume_above_measured_percent": 0.3}, {"method": "optB86b-vdW", "program": "VASP 6.6.1", "values": {"volume": 7.99, "a": 2.843, "c": 4.564}, "minus_measured": {"volume": -0.37, "a": -0.05, "c": -0.05}, "volume_above_measured_percent": -4.4}, {"method": "optB88-vdW", "program": "VASP 6.6.1", "values": {"volume": 8.17, "a": 2.86, "c": 4.612}, "minus_measured": {"volume": -0.19, "a": -0.033, "c": -0.002}, "volume_above_measured_percent": -2.3}, {"method": "PBE+D3", "program": "our DFT code", "values": {"volume": 7.68, "a": 2.809, "c": 4.494}, "minus_measured": {"volume": -0.68, "a": -0.084, "c": -0.12}, "volume_above_measured_percent": -8.2, "vCPU_hours": 0.027, "longest_run": "Our DFT code, PBE+D3 relaxation (4 atoms, 726 k-points, 7 steps): 4 s on 4 vCPUs (AMD EPYC)"}, {"method": "rev-vdW-DF2", "program": "VASP 6.6.1", "values": {"volume": 8.03, "a": 2.848, "c": 4.574}, "minus_measured": {"volume": -0.33, "a": -0.045, "c": -0.04}, "volume_above_measured_percent": -4.0}, {"method": "revPBE+D3", "program": "our DFT code", "values": {"volume": 7.44, "a": 2.777, "c": 4.455}, "minus_measured": {"volume": -0.92, "a": -0.116, "c": -0.159}, "volume_above_measured_percent": -11.0, "vCPU_hours": 0.023, "longest_run": "Our DFT code, revPBE+D3 single point with band energies (4 atoms, 847 k-points, bands at 301 k-points): 4 s on 4 vCPUs (AMD EPYC)"}, {"method": "rVV10", "program": "VASP 6.6.1", "values": {"volume": 8.32, "a": 2.878, "c": 4.64}, "minus_measured": {"volume": -0.04, "a": -0.015, "c": 0.026}, "volume_above_measured_percent": -0.5}, {"method": "vdW-DF-cx", "program": "VASP 6.6.1", "values": {"volume": 7.85, "a": 2.829, "c": 4.532}, "minus_measured": {"volume": -0.51, "a": -0.064, "c": -0.082}, "volume_above_measured_percent": -6.1}, {"method": "vdW-DF2", "program": "VASP 6.6.1", "values": {"volume": 9.11, "a": 2.953, "c": 4.826}, "minus_measured": {"volume": 0.75, "a": 0.06, "c": 0.212}, "volume_above_measured_percent": 9.0}, {"method": "vdW-DF3-opt2", "program": "VASP 6.6.1", "values": {"volume": 8.0, "a": 2.844, "c": 4.568}, "minus_measured": {"volume": -0.36, "a": -0.049, "c": -0.046}, "volume_above_measured_percent": -4.3}], "meta-GGAs": [{"method": "LAK", "program": "VASP 6.6.1", "values": {"volume": 8.4, "a": 2.89, "c": 4.648}, "minus_measured": {"volume": 0.04, "a": -0.003, "c": 0.034}, "volume_above_measured_percent": 0.5}, {"method": "MS2", "program": "VASP 6.6.1", "values": {"volume": 7.77, "a": 2.816, "c": 4.528}, "minus_measured": {"volume": -0.59, "a": -0.077, "c": -0.086}, "volume_above_measured_percent": -7.0}, {"method": "OFR2", "program": "VASP 6.6.1", "values": {"volume": 7.76, "a": 2.816, "c": 4.518}, "minus_measured": {"volume": -0.6, "a": -0.077, "c": -0.096}, "volume_above_measured_percent": -7.2}, {"method": "revTPSS", "program": "VASP 6.6.1", "values": {"volume": 7.79, "a": 2.819, "c": 4.526}, "minus_measured": {"volume": -0.57, "a": -0.074, "c": -0.088}, "volume_above_measured_percent": -6.8}, {"method": "r²SCAN", "program": "our DFT code", "values": {"volume": 7.87, "a": 2.83, "c": 4.539}, "minus_measured": {"volume": -0.49, "a": -0.063, "c": -0.075}, "volume_above_measured_percent": -5.8, "vCPU_hours": 0.031, "longest_run": "Our DFT code, r²SCAN relaxation (4 atoms, 726 k-points, 7 steps): 4 s on 4 vCPUs (AMD EPYC)"}, {"method": "r²SCAN", "program": "VASP 6.6.1", "values": {"volume": 7.85, "a": 2.828, "c": 4.532}, "minus_measured": {"volume": -0.51, "a": -0.065, "c": -0.082}, "volume_above_measured_percent": -6.1}, {"method": "r²SCAN+D3", "program": "our DFT code", "values": {"volume": 7.68, "a": 2.807, "c": 4.502}, "minus_measured": {"volume": -0.68, "a": -0.086, "c": -0.112}, "volume_above_measured_percent": -8.2, "vCPU_hours": 0.03, "longest_run": "Our DFT code, r²SCAN+D3 relaxation (4 atoms, 726 k-points, 7 steps): 4 s on 4 vCPUs (AMD EPYC)"}, {"method": "r²SCAN+D4", "program": "our DFT code", "values": {"volume": 7.8, "a": 2.822, "c": 4.525}, "minus_measured": {"volume": -0.56, "a": -0.071, "c": -0.089}, "volume_above_measured_percent": -6.7, "vCPU_hours": 0.032, "longest_run": "Our DFT code, r²SCAN+D4 relaxation (4 atoms, 726 k-points, 7 steps): 4 s on 4 vCPUs (AMD EPYC)"}, {"method": "r²SCAN+rVV10", "program": "our DFT code", "values": {"volume": 7.78, "a": 2.819, "c": 4.521}, "minus_measured": {"volume": -0.58, "a": -0.074, "c": -0.093}, "volume_above_measured_percent": -7.0, "vCPU_hours": 0.031, "longest_run": "Our DFT code, r²SCAN+rVV10 relaxation (4 atoms, 726 k-points, 7 steps): 4 s on 4 vCPUs (AMD EPYC)"}, {"method": "SCAN", "program": "VASP 6.6.1", "values": {"volume": 7.77, "a": 2.819, "c": 4.517}, "minus_measured": {"volume": -0.59, "a": -0.074, "c": -0.097}, "volume_above_measured_percent": -7.0}, {"method": "r²SCAN, at 300 K with vibrations", "program": "Our DFT code; the learned potential PET-OMAD; the learned potential PET-MAD; the learned potential PET-OMat", "structure_from": "r²SCAN", "calculation": "quasi-harmonic phonons", "notes": ["Learned potentials only chose its wavevectors and screened its stability."], "caution": "Some of these results are doubtful; see the notes after them.", "values": {"volume": 8.17}, "details": {"volume": "and 7.87 without them"}, "minus_measured": {"volume": -0.19}, "vCPU_hours": 5.9, "longest_run": "Our DFT code, r²SCAN single point (16 atoms, 448 k-points): 38 s on 16 vCPUs (Intel Xeon)", "notes_on_the_results": {"notes": ["In DFT the crystal is stable at the wavevectors that were calculated, near the volume that zero-point motion gives it. It is stable throughout the zone in the learned potential PET-MAD, on a structure that the potential relaxed and DFT didn't. But in the learned potentials PET-OMAD and PET-OMat, which relax the structure in place of DFT, the crystal has imaginary modes of 67i and 12i cm⁻¹ at rest or under a slight strain."]}}], "hybrid functionals": [{"method": "B3LYP", "program": "our DFT code", "values": {"volume": 8.56, "a": 2.907, "c": 4.677}, "minus_measured": {"volume": 0.2, "a": 0.014, "c": 0.063}, "volume_above_measured_percent": 2.3, "vCPU_hours": 0.3, "longest_run": "Our DFT code, B3LYP single point (4 atoms, 320 k-points): 11 s on 16 vCPUs (AMD EPYC)"}, {"method": "HSE06", "program": "our DFT code", "values": {"volume": 8.12, "a": 2.866, "c": 4.565}, "minus_measured": {"volume": -0.24, "a": -0.027, "c": -0.049}, "volume_above_measured_percent": -2.9, "vCPU_hours": 0.31, "longest_run": "Our DFT code, HSE06 single point (4 atoms, 320 k-points): 12 s on 16 vCPUs (AMD EPYC)"}, {"method": "HSE06+D3", "program": "our DFT code", "values": {"volume": 7.6, "a": 2.805, "c": 4.464}, "minus_measured": {"volume": -0.76, "a": -0.088, "c": -0.15}, "volume_above_measured_percent": -9.1, "vCPU_hours": 0.32, "longest_run": "Our DFT code, HSE06+D3 relaxation (4 atoms, 320 k-points, 6 steps): 17 s on 16 vCPUs (AMD EPYC)"}, {"method": "HSEsol", "program": "our DFT code", "values": {"volume": 7.8, "a": 2.828, "c": 4.502}, "minus_measured": {"volume": -0.56, "a": -0.065, "c": -0.112}, "volume_above_measured_percent": -6.7, "vCPU_hours": 0.58, "longest_run": "Our DFT code, HSEsol single point (4 atoms, 320 k-points, spin-polarised): 48 s on 16 vCPUs (AMD EPYC)"}, {"method": "PBE0", "program": "our DFT code", "values": {"volume": 8.11, "a": 2.864, "c": 4.563}, "minus_measured": {"volume": -0.25, "a": -0.029, "c": -0.051}, "volume_above_measured_percent": -3.0, "vCPU_hours": 0.38, "longest_run": "Our DFT code, PBE0 relaxation (4 atoms, 320 k-points, 5 steps): 22 s on 16 vCPUs (Intel Xeon)"}, {"method": "r²SCAN0", "program": "our DFT code", "values": {"volume": 7.99, "a": 2.848, "c": 4.547}, "minus_measured": {"volume": -0.37, "a": -0.045, "c": -0.067}, "volume_above_measured_percent": -4.5, "vCPU_hours": 0.29, "longest_run": "Our DFT code, r²SCAN0 single point (4 atoms, 320 k-points): 12 s on 16 vCPUs (AMD EPYC)"}, {"method": "r²SCANh", "program": "our DFT code", "values": {"volume": 7.91, "a": 2.837, "c": 4.542}, "minus_measured": {"volume": -0.45, "a": -0.056, "c": -0.072}, "volume_above_measured_percent": -5.4, "vCPU_hours": 0.27, "longest_run": "Our DFT code, r²SCANh single point (4 atoms, 320 k-points, spin-polarised): 11 s on 16 vCPUs (AMD EPYC)"}]}, "without_a_value": [{"methods": ["AFQMC on the volume, on r²SCAN in our DFT code"], "why": "It ran, and gave no value of this that we count. Its report says: Volume by AFQMC: no value, since the walk, which has no constraint, lost its mean phase in this supercell, so that its energy may be off by more than its error."}]}